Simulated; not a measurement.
{"formula": "Sr2MgSi2O7", "space_group": "P-42_1m", "property": "cell", "units": {"volume": "Å³ per atom", "a": "Å", "c": "Å"}, "notes": ["The measured volume is a single paper's, mostly at room temperature, and other papers' can differ from it by 1 or 2%.", "A calculated cell leaves out zero-point and thermal expansion, unless its method names them.", "The starting structure is a measured one from the Crystallography Open Database, with 24 atoms in the primitive cell.", "A method without structure_from relaxed the crystal itself. Its time sums all of its runs on this crystal, with any search of magnetic orders. A method with structure_from starts from that ground state, whose runs its time leaves out, and so does one with relaxed_again_from, which then relaxes the crystal by its own method. Runs on elements and free atoms, which many crystals share, are mostly left out too. Machines differ, so like runs' times can differ severalfold. K-points are counted before symmetry."], "measured": [{"quantity": "volume", "value": 13.81, "conditions": "at 293 K", "source": "Endo et al., Inorganic Chemistry, 2010; COD 4317123"}, {"quantity": "a", "value": 8.011, "conditions": "at 293 K", "source": "Endo et al., Inorganic Chemistry, 2010; COD 4317123"}, {"quantity": "c", "value": 5.164, "conditions": "at 293 K", "source": "Endo et al., Inorganic Chemistry, 2010; COD 4317123"}], "calculated": {"the local density approximation": [{"method": "LDA", "program": "our DFT code", "values": {"volume": 13.23, "a": 7.913, "c": 5.071}, "minus_measured": {"volume": -0.58, "a": -0.098, "c": -0.093}, "volume_above_measured_percent": -4.2, "vCPU_hours": 0.15, "longest_run": "Our DFT code, LDA single point with band energies (24 atoms, 45 k-points, bands at 13 k-points): 42 s on 4 vCPUs (Intel Xeon)"}], "GGAs": [{"method": "AM05", "program": "VASP 6.6.1", "values": {"volume": 13.9, "a": 8.033, "c": 5.172}, "minus_measured": {"volume": 0.09, "a": 0.022, "c": 0.008}, "volume_above_measured_percent": 0.7}, {"method": "BLYP", "program": "our DFT code", "values": {"volume": 14.57, "a": 8.142, "c": 5.274}, "minus_measured": {"volume": 0.76, "a": 0.131, "c": 0.11}, "volume_above_measured_percent": 5.5, "vCPU_hours": 0.17, "longest_run": "Our DFT code, BLYP single point with band energies (24 atoms, 24 k-points, bands at 39 k-points): 57 s on 4 vCPUs (AMD EPYC)"}, {"method": "PBE", "program": "VASP 6.6.1", "values": {"volume": 14.24, "a": 8.09, "c": 5.221}, "minus_measured": {"volume": 0.43, "a": 0.079, "c": 0.057}, "volume_above_measured_percent": 3.1}, {"method": "PBE", "program": "our DFT code", "values": {"volume": 14.23, "a": 8.09, "c": 5.218}, "minus_measured": {"volume": 0.42, "a": 0.079, "c": 0.054}, "volume_above_measured_percent": 3.0, "vCPU_hours": 0.067, "longest_run": "Our DFT code, PBE single point (24 atoms, 175 k-points): 16 s on 4 vCPUs (AMD EPYC)"}, {"method": "PBEsol", "program": "our DFT code", "values": {"volume": 13.73, "a": 8.004, "c": 5.143}, "minus_measured": {"volume": -0.08, "a": -0.007, "c": -0.021}, "volume_above_measured_percent": -0.6, "vCPU_hours": 0.12, "longest_run": "Our DFT code, PBEsol single point (24 atoms, 24 k-points, spin-polarised): 31 s on 4 vCPUs (Intel Xeon)"}, {"method": "PBEsol", "program": "VASP 6.6.1", "values": {"volume": 13.76, "a": 8.01, "c": 5.146}, "minus_measured": {"volume": -0.05, "a": -0.001, "c": -0.018}, "volume_above_measured_percent": -0.4}, {"method": "revPBE", "program": "our DFT code", "values": {"volume": 14.62, "a": 8.155, "c": 5.277}, "minus_measured": {"volume": 0.81, "a": 0.144, "c": 0.113}, "volume_above_measured_percent": 5.9, "vCPU_hours": 0.073, "longest_run": "Our DFT code, revPBE single point with band energies (24 atoms, 24 k-points, bands at 39 k-points): 17 s on 4 vCPUs (AMD EPYC)"}, {"method": "RPBE", "program": "our DFT code", "values": {"volume": 14.75, "a": 8.176, "c": 5.296}, "minus_measured": {"volume": 0.94, "a": 0.165, "c": 0.132}, "volume_above_measured_percent": 6.8, "vCPU_hours": 0.14, "longest_run": "Our DFT code, RPBE single point (24 atoms, 24 k-points, spin-polarised): 33 s on 4 vCPUs (Intel Xeon)"}], "GGAs with dispersion forces": [{"method": "BEEF-vdW", "program": "VASP 6.6.1", "values": {"volume": 14.37, "a": 8.11, "c": 5.244}, "minus_measured": {"volume": 0.56, "a": 0.099, "c": 0.08}, "volume_above_measured_percent": 4.1}, {"method": "optB86b-vdW", "program": "VASP 6.6.1", "values": {"volume": 13.89, "a": 8.031, "c": 5.169}, "minus_measured": {"volume": 0.08, "a": 0.02, "c": 0.005}, "volume_above_measured_percent": 0.6}, {"method": "optB88-vdW", "program": "VASP 6.6.1", "values": {"volume": 13.95, "a": 8.04, "c": 5.182}, "minus_measured": {"volume": 0.14, "a": 0.029, "c": 0.018}, "volume_above_measured_percent": 1.1}, {"method": "PBE+D3", "program": "our DFT code", "values": {"volume": 13.88, "a": 8.025, "c": 5.172}, "minus_measured": {"volume": 0.07, "a": 0.014, "c": 0.008}, "volume_above_measured_percent": 0.5, "vCPU_hours": 0.12, "longest_run": "Our DFT code, PBE+D3 single point (24 atoms, 24 k-points, spin-polarised): 31 s on 4 vCPUs (Intel Xeon)"}, {"method": "rev-vdW-DF2", "program": "VASP 6.6.1", "values": {"volume": 13.93, "a": 8.037, "c": 5.175}, "minus_measured": {"volume": 0.12, "a": 0.026, "c": 0.011}, "volume_above_measured_percent": 0.9}, {"method": "revPBE+D3", "program": "our DFT code", "values": {"volume": 13.93, "a": 8.031, "c": 5.185}, "minus_measured": {"volume": 0.12, "a": 0.02, "c": 0.021}, "volume_above_measured_percent": 0.9, "vCPU_hours": 0.14, "longest_run": "Our DFT code, revPBE+D3 single point with band energies (24 atoms, 24 k-points, bands at 13 k-points): 37 s on 4 vCPUs (Intel Xeon)"}, {"method": "rVV10", "program": "VASP 6.6.1", "values": {"volume": 14.13, "a": 8.071, "c": 5.204}, "minus_measured": {"volume": 0.32, "a": 0.06, "c": 0.04}, "volume_above_measured_percent": 2.3}, {"method": "vdW-DF-cx", "program": "VASP 6.6.1", "values": {"volume": 13.84, "a": 8.024, "c": 5.158}, "minus_measured": {"volume": 0.03, "a": 0.013, "c": -0.006}, "volume_above_measured_percent": 0.2}, {"method": "vdW-DF2", "program": "VASP 6.6.1", "values": {"volume": 14.59, "a": 8.148, "c": 5.276}, "minus_measured": {"volume": 0.78, "a": 0.137, "c": 0.112}, "volume_above_measured_percent": 5.7}, {"method": "vdW-DF3-opt2", "program": "VASP 6.6.1", "values": {"volume": 13.85, "a": 8.023, "c": 5.163}, "minus_measured": {"volume": 0.04, "a": 0.012, "c": -0.001}, "volume_above_measured_percent": 0.3}], "meta-GGAs": [{"method": "LAK", "program": "VASP 6.6.1", "values": {"volume": 13.95, "a": 8.033, "c": 5.19}, "minus_measured": {"volume": 0.14, "a": 0.022, "c": 0.026}, "volume_above_measured_percent": 1.1}, {"method": "MS2", "program": "VASP 6.6.1", "values": {"volume": 13.78, "a": 8.007, "c": 5.16}, "minus_measured": {"volume": -0.03, "a": -0.004, "c": -0.004}, "volume_above_measured_percent": -0.2}, {"method": "revTPSS", "program": "VASP 6.6.1", "values": {"volume": 13.97, "a": 8.048, "c": 5.177}, "minus_measured": {"volume": 0.16, "a": 0.037, "c": 0.013}, "volume_above_measured_percent": 1.2}, {"method": "r²SCAN", "program": "our DFT code", "values": {"volume": 13.81, "a": 8.013, "c": 5.163}, "minus_measured": {"volume": 0.0, "a": 0.002, "c": -0.001}, "volume_above_measured_percent": 0.0, "vCPU_hours": 0.14, "longest_run": "Our DFT code, r²SCAN single point (24 atoms, 175 k-points): 31 s on 4 vCPUs (AMD EPYC)"}, {"method": "r²SCAN", "program": "VASP 6.6.1", "values": {"volume": 13.8, "a": 8.01, "c": 5.163}, "minus_measured": {"volume": -0.01, "a": -0.001, "c": -0.001}, "volume_above_measured_percent": -0.1}, {"method": "r²SCAN", "program": "ABINIT 10.8.3", "values": {"volume": 13.79, "a": 8.01, "c": 5.159}, "minus_measured": {"volume": -0.02, "a": -0.001, "c": -0.005}, "volume_above_measured_percent": -0.1}, {"method": "r²SCAN+D3", "program": "our DFT code", "values": {"volume": 13.66, "a": 7.984, "c": 5.141}, "minus_measured": {"volume": -0.15, "a": -0.027, "c": -0.023}, "volume_above_measured_percent": -1.1, "vCPU_hours": 0.15, "longest_run": "Our DFT code, r²SCAN+D3 single point (24 atoms, 24 k-points, spin-polarised): 36 s on 4 vCPUs (Intel Xeon)"}, {"method": "r²SCAN+D4", "program": "our DFT code", "values": {"volume": 13.7, "a": 7.992, "c": 5.148}, "minus_measured": {"volume": -0.11, "a": -0.019, "c": -0.016}, "volume_above_measured_percent": -0.8, "vCPU_hours": 0.19, "longest_run": "Our DFT code, r²SCAN+D4 single point (24 atoms, 24 k-points, spin-polarised): 44 s on 4 vCPUs (AMD EPYC)"}, {"method": "r²SCAN+rVV10", "program": "our DFT code", "values": {"volume": 13.67, "a": 7.988, "c": 5.14}, "minus_measured": {"volume": -0.14, "a": -0.023, "c": -0.024}, "volume_above_measured_percent": -1.0, "vCPU_hours": 0.24, "longest_run": "Our DFT code, r²SCAN+rVV10 single point (24 atoms, 24 k-points, spin-polarised): 36 s on 4 vCPUs (Intel Xeon)"}, {"method": "SCAN", "program": "VASP 6.6.1", "values": {"volume": 13.67, "a": 7.987, "c": 5.142}, "minus_measured": {"volume": -0.14, "a": -0.024, "c": -0.022}, "volume_above_measured_percent": -1.0}], "hybrid functionals": [{"method": "B3LYP", "program": "our DFT code", "values": {"volume": 14.16, "a": 8.067, "c": 5.222}, "minus_measured": {"volume": 0.35, "a": 0.056, "c": 0.058}, "volume_above_measured_percent": 2.5, "vCPU_hours": 0.39, "longest_run": "Our DFT code, r²SCAN single point (24 atoms, 175 k-points): 45 s on 4 vCPUs (AMD EPYC)"}, {"method": "HSE06", "program": "our DFT code", "values": {"volume": 13.87, "a": 8.02, "c": 5.175}, "minus_measured": {"volume": 0.06, "a": 0.009, "c": 0.011}, "volume_above_measured_percent": 0.4, "vCPU_hours": 0.53, "longest_run": "Our DFT code, HSE06 relaxation (24 atoms, 8 k-points, 5 steps): 53 s on 16 vCPUs (Intel Xeon)"}, {"method": "HSE06", "program": "VASP 6.6.1", "values": {"volume": 13.87, "a": 8.02, "c": 5.175}, "minus_measured": {"volume": 0.06, "a": 0.009, "c": 0.011}, "volume_above_measured_percent": 0.5}, {"method": "HSE06+D3", "program": "our DFT code", "values": {"volume": 13.46, "a": 7.941, "c": 5.124}, "minus_measured": {"volume": -0.35, "a": -0.07, "c": -0.04}, "volume_above_measured_percent": -2.5, "vCPU_hours": 0.49, "longest_run": "Our DFT code, r²SCAN+rVV10 single point (24 atoms, 24 k-points, spin-polarised): 36 s on 4 vCPUs (Intel Xeon)"}, {"method": "HSEsol", "program": "our DFT code", "values": {"volume": 13.51, "a": 7.96, "c": 5.119}, "minus_measured": {"volume": -0.3, "a": -0.051, "c": -0.045}, "volume_above_measured_percent": -2.1, "vCPU_hours": 1.2, "longest_run": "Our DFT code, HSEsol relaxation (24 atoms, 8 k-points, 5 steps): 2.8 min on 16 vCPUs (Intel Xeon)"}, {"method": "PBE0", "program": "our DFT code", "values": {"volume": 13.86, "a": 8.018, "c": 5.172}, "minus_measured": {"volume": 0.05, "a": 0.007, "c": 0.008}, "volume_above_measured_percent": 0.3, "vCPU_hours": 0.4, "longest_run": "Our DFT code, r²SCAN single point with band energies (24 atoms, 24 k-points, bands at 13 k-points): 37 s on 4 vCPUs (AMD EPYC)"}, {"method": "r²SCAN0", "program": "our DFT code", "values": {"volume": 13.63, "a": 7.976, "c": 5.141}, "minus_measured": {"volume": -0.18, "a": -0.035, "c": -0.023}, "volume_above_measured_percent": -1.3, "vCPU_hours": 0.5, "longest_run": "Our DFT code, r²SCAN0 relaxation (24 atoms, 8 k-points, 6 steps): 52 s on 16 vCPUs (AMD EPYC)"}, {"method": "r²SCANh", "program": "our DFT code", "values": {"volume": 13.74, "a": 7.996, "c": 5.156}, "minus_measured": {"volume": -0.07, "a": -0.015, "c": -0.008}, "volume_above_measured_percent": -0.5, "vCPU_hours": 0.52, "longest_run": "Our DFT code, r²SCAN single point (24 atoms, 175 k-points): 57 s on 4 vCPUs (AMD EPYC)"}]}, "without_a_value": [{"methods": ["r²SCAN-L in VASP"], "why": "Our set-up doesn't run it."}, {"methods": ["OFR2 in VASP"], "why": "Our set-up doesn't run it."}]}